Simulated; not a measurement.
{"formula": "IrSn2", "space_group": "Fm-3m", "property": "cell", "units": {"volume": "Å³ per atom", "a": "Å"}, "notes": ["The measured volume is a single paper's, mostly at room temperature, and other papers' can differ from it by 1 or 2%.", "A calculated cell leaves out zero-point and thermal expansion, unless its method names them.", "The starting structure is a measured one from the Crystallography Open Database, with 3 atoms in the primitive cell.", "A method without structure_from relaxed the crystal itself. Its time sums all of its runs on this crystal, with any search of magnetic orders. A method with structure_from starts from that ground state, whose runs its time leaves out, and so does one with relaxed_again_from, which then relaxes the crystal by its own method. Runs on elements and free atoms, which many crystals share, are mostly left out too. Machines differ, so like runs' times can differ severalfold. K-points are counted before symmetry."], "measured": [{"quantity": "volume", "value": 21.22, "conditions": "at an unlisted temperature", "source": "Wyckoff, Crystal Structures, volume 1, 1963; COD 9009019"}, {"quantity": "a", "value": 6.338, "conditions": "at an unlisted temperature", "source": "Wyckoff, Crystal Structures, volume 1, 1963; COD 9009019"}], "calculated": {"learned potentials": [{"method": "MACE-MPA-0 (a learned potential that was trained on PBE), at its own relaxed structure and not DFT's", "program": "UPET 0.3.1; MACE 0.3.16; ASE 3.30", "calculation": "a look by learned potentials", "values": {"volume": 21.81}, "minus_measured": {"volume": 0.59}, "vCPU_hours": 0.27, "longest_run": "The learned potentials MACE-MPA-0, PET-MAD, PET-OMat and PET-OMATPES, relaxation in each (12 atoms): 24 s on 4 vCPUs (Intel Xeon)", "time_is_shared_with": ["PET-MAD", "PET-OMATPES", "PET-OMat"]}, {"method": "PET-MAD (a learned potential that was trained on r²SCAN), at its own relaxed structure and not DFT's", "program": "UPET 0.3.1; MACE 0.3.16; ASE 3.30", "calculation": "a look by learned potentials", "values": {"volume": 21.57}, "minus_measured": {"volume": 0.35}, "vCPU_hours": 0.27, "longest_run": "The learned potentials MACE-MPA-0, PET-MAD, PET-OMat and PET-OMATPES, relaxation in each (12 atoms): 24 s on 4 vCPUs (Intel Xeon)", "time_is_shared_with": ["PET-OMATPES", "PET-OMat", "MACE-MPA-0"]}, {"method": "PET-OMat (a learned potential that was trained on PBE), at its own relaxed structure and not DFT's", "program": "UPET 0.3.1; MACE 0.3.16; ASE 3.30", "calculation": "a look by learned potentials", "values": {"volume": 22.17}, "minus_measured": {"volume": 0.95}, "vCPU_hours": 0.27, "longest_run": "The learned potentials MACE-MPA-0, PET-MAD, PET-OMat and PET-OMATPES, relaxation in each (12 atoms): 24 s on 4 vCPUs (Intel Xeon)", "time_is_shared_with": ["PET-MAD", "PET-OMATPES", "MACE-MPA-0"]}, {"method": "PET-OMATPES (a learned potential that was trained on r²SCAN), at its own relaxed structure and not DFT's", "program": "UPET 0.3.1; MACE 0.3.16; ASE 3.30", "calculation": "a look by learned potentials", "values": {"volume": 21.5}, "minus_measured": {"volume": 0.28}, "vCPU_hours": 0.27, "longest_run": "The learned potentials MACE-MPA-0, PET-MAD, PET-OMat and PET-OMATPES, relaxation in each (12 atoms): 24 s on 4 vCPUs (Intel Xeon)", "time_is_shared_with": ["PET-MAD", "PET-OMat", "MACE-MPA-0"]}], "the local density approximation": [{"method": "LDA", "program": "our DFT code", "values": {"volume": 20.87, "a": 6.303}, "minus_measured": {"volume": -0.35, "a": -0.035}, "volume_above_measured_percent": -1.7, "vCPU_hours": 0.046, "longest_run": "Our DFT code, LDA single point (3 atoms, 8×8×8 k-mesh, spin-polarised, light settings): 10 s on 4 vCPUs (Intel Xeon)"}], "GGAs": [{"method": "AM05", "program": "VASP 6.6.1", "values": {"volume": 21.2, "a": 6.336}, "minus_measured": {"volume": -0.02, "a": -0.002}, "volume_above_measured_percent": -0.1}, {"method": "BLYP", "program": "our DFT code", "values": {"volume": 23.7, "a": 6.576}, "minus_measured": {"volume": 2.48, "a": 0.238}, "volume_above_measured_percent": 11.7, "vCPU_hours": 0.051, "longest_run": "Our DFT code, BLYP relaxation (3 atoms, 14×14×14 k-mesh, 4 steps): 20 s on 4 vCPUs (Intel Xeon)"}, {"method": "PBE", "program": "VASP 6.6.1", "values": {"volume": 22.2, "a": 6.435}, "minus_measured": {"volume": 0.98, "a": 0.097}, "volume_above_measured_percent": 4.6}, {"method": "PBE", "program": "our DFT code", "values": {"volume": 22.2, "a": 6.434}, "minus_measured": {"volume": 0.98, "a": 0.096}, "volume_above_measured_percent": 4.6, "vCPU_hours": 0.037, "longest_run": "Our DFT code, PBE relaxation (3 atoms, 15×15×15 k-mesh, 4 steps): 8 s on 4 vCPUs (Intel Xeon)"}, {"method": "PBEsol", "program": "our DFT code", "values": {"volume": 21.31, "a": 6.347}, "minus_measured": {"volume": 0.09, "a": 0.009}, "volume_above_measured_percent": 0.4, "vCPU_hours": 0.048, "longest_run": "Our DFT code, PBEsol relaxation (3 atoms, 15×15×15 k-mesh, 4 steps): 19 s on 4 vCPUs (Intel Xeon)"}, {"method": "PBEsol", "program": "VASP 6.6.1", "values": {"volume": 21.3, "a": 6.346}, "minus_measured": {"volume": 0.08, "a": 0.008}, "volume_above_measured_percent": 0.4}, {"method": "revPBE", "program": "our DFT code", "values": {"volume": 22.52, "a": 6.465}, "minus_measured": {"volume": 1.3, "a": 0.127}, "volume_above_measured_percent": 6.1, "vCPU_hours": 0.044, "longest_run": "Our DFT code, revPBE single point (3 atoms, 8×8×8 k-mesh, spin-polarised, light settings): 10 s on 4 vCPUs (Intel Xeon)"}, {"method": "RPBE", "program": "our DFT code", "values": {"volume": 22.65, "a": 6.478}, "minus_measured": {"volume": 1.43, "a": 0.14}, "volume_above_measured_percent": 6.7, "vCPU_hours": 0.038, "longest_run": "Our DFT code, RPBE relaxation (3 atoms, 15×15×15 k-mesh, 4 steps): 8 s on 4 vCPUs (Intel Xeon)"}], "GGAs with dispersion forces": [{"method": "BEEF-vdW", "program": "VASP 6.6.1", "values": {"volume": 22.57, "a": 6.47}, "minus_measured": {"volume": 1.35, "a": 0.132}, "volume_above_measured_percent": 6.4}, {"method": "optB86b-vdW", "program": "VASP 6.6.1", "values": {"volume": 21.77, "a": 6.393}, "minus_measured": {"volume": 0.55, "a": 0.055}, "volume_above_measured_percent": 2.6}, {"method": "optB88-vdW", "program": "VASP 6.6.1", "values": {"volume": 22.28, "a": 6.442}, "minus_measured": {"volume": 1.06, "a": 0.104}, "volume_above_measured_percent": 5.0}, {"method": "PBE+D3", "program": "our DFT code", "values": {"volume": 21.5, "a": 6.366}, "minus_measured": {"volume": 0.28, "a": 0.028}, "volume_above_measured_percent": 1.3, "vCPU_hours": 0.033, "longest_run": "Our DFT code, PBE+D3 relaxation (3 atoms, 15×15×15 k-mesh, 4 steps): 6 s on 4 vCPUs (Intel Xeon)"}, {"method": "rev-vdW-DF2", "program": "VASP 6.6.1", "values": {"volume": 21.87, "a": 6.402}, "minus_measured": {"volume": 0.65, "a": 0.064}, "volume_above_measured_percent": 3.1}, {"method": "revPBE+D3", "program": "our DFT code", "values": {"volume": 21.2, "a": 6.336}, "minus_measured": {"volume": -0.02, "a": -0.002}, "volume_above_measured_percent": -0.1, "vCPU_hours": 0.04, "longest_run": "Our DFT code, revPBE+D3 single point (3 atoms, 8×8×8 k-mesh, light settings): 7 s on 4 vCPUs (Intel Xeon)"}, {"method": "rVV10", "program": "VASP 6.6.1", "values": {"volume": 22.95, "a": 6.506}, "minus_measured": {"volume": 1.73, "a": 0.168}, "volume_above_measured_percent": 8.2}, {"method": "vdW-DF-cx", "program": "VASP 6.6.1", "values": {"volume": 21.44, "a": 6.36}, "minus_measured": {"volume": 0.22, "a": 0.022}, "volume_above_measured_percent": 1.0}, {"method": "vdW-DF2", "program": "VASP 6.6.1", "values": {"volume": 24.73, "a": 6.67}, "minus_measured": {"volume": 3.51, "a": 0.332}, "volume_above_measured_percent": 16.6}, {"method": "vdW-DF3-opt2", "program": "VASP 6.6.1", "values": {"volume": 21.8, "a": 6.395}, "minus_measured": {"volume": 0.58, "a": 0.057}, "volume_above_measured_percent": 2.7}], "meta-GGAs": [{"method": "LAK", "program": "VASP 6.6.1", "values": {"volume": 22.34, "a": 6.447}, "minus_measured": {"volume": 1.12, "a": 0.109}, "volume_above_measured_percent": 5.3}, {"method": "MS2", "program": "VASP 6.6.1", "values": {"volume": 21.66, "a": 6.382}, "minus_measured": {"volume": 0.44, "a": 0.044}, "volume_above_measured_percent": 2.1}, {"method": "OFR2", "program": "VASP 6.6.1", "values": {"volume": 21.28, "a": 6.344}, "minus_measured": {"volume": 0.06, "a": 0.006}, "volume_above_measured_percent": 0.3}, {"method": "r²SCAN", "program": "our DFT code", "values": {"volume": 21.51, "a": 6.367}, "minus_measured": {"volume": 0.29, "a": 0.029}, "volume_above_measured_percent": 1.4, "vCPU_hours": 0.071, "longest_run": "Our DFT code, r²SCAN relaxation (3 atoms, 15×15×15 k-mesh, 5 steps): 20 s on 4 vCPUs (Intel Xeon)"}, {"method": "r²SCAN", "program": "VASP 6.6.1", "values": {"volume": 21.52, "a": 6.368}, "minus_measured": {"volume": 0.3, "a": 0.03}, "volume_above_measured_percent": 1.4}, {"method": "r²SCAN", "program": "ABINIT 10.8.3", "values": {"volume": 21.51, "a": 6.368}, "minus_measured": {"volume": 0.29, "a": 0.03}, "volume_above_measured_percent": 1.4}, {"method": "r²SCAN+D3", "program": "our DFT code", "values": {"volume": 21.22, "a": 6.339}, "minus_measured": {"volume": 0.0, "a": 0.001}, "volume_above_measured_percent": 0.0, "vCPU_hours": 0.07, "longest_run": "Our DFT code, r²SCAN+D3 relaxation (3 atoms, 15×15×15 k-mesh, 5 steps): 24 s on 4 vCPUs (Intel Xeon)"}, {"method": "r²SCAN+D4", "program": "our DFT code", "values": {"volume": 21.31, "a": 6.347}, "minus_measured": {"volume": 0.09, "a": 0.009}, "volume_above_measured_percent": 0.4, "vCPU_hours": 0.061, "longest_run": "Our DFT code, r²SCAN+D4 relaxation (3 atoms, 15×15×15 k-mesh, 5 steps): 26 s on 4 vCPUs (Intel Xeon)"}, {"method": "r²SCAN+rVV10", "program": "our DFT code", "values": {"volume": 21.27, "a": 6.343}, "minus_measured": {"volume": 0.05, "a": 0.005}, "volume_above_measured_percent": 0.2, "vCPU_hours": 0.05, "longest_run": "Our DFT code, r²SCAN+rVV10 relaxation (3 atoms, 15×15×15 k-mesh, 5 steps): 10 s on 4 vCPUs (Intel Xeon)"}, {"method": "SCAN", "program": "VASP 6.6.1", "values": {"volume": 21.02, "a": 6.318}, "minus_measured": {"volume": -0.2, "a": -0.02}, "volume_above_measured_percent": -0.9}], "hybrid functionals": [{"method": "B3LYP", "program": "our DFT code", "values": {"volume": 22.33, "a": 6.447}, "minus_measured": {"volume": 1.11, "a": 0.109}, "volume_above_measured_percent": 5.3, "vCPU_hours": 0.63, "longest_run": "Our DFT code, B3LYP relaxation (3 atoms, 7×7×7 k-mesh, 5 steps): 56 s on 16 vCPUs (AMD EPYC)"}, {"method": "HSE06", "program": "our DFT code", "values": {"volume": 21.26, "a": 6.343}, "minus_measured": {"volume": 0.04, "a": 0.005}, "volume_above_measured_percent": 0.2, "vCPU_hours": 0.52, "longest_run": "Our DFT code, HSE06 single point (3 atoms, 7×7×7 k-mesh, spin-polarised): 29 s on 16 vCPUs (AMD EPYC)"}, {"method": "HSE06", "program": "VASP 6.6.1", "values": {"volume": 21.09, "a": 6.326}, "minus_measured": {"volume": -0.13, "a": -0.012}, "volume_above_measured_percent": -0.6}, {"method": "HSE06+D3", "program": "our DFT code", "values": {"volume": 20.47, "a": 6.263}, "minus_measured": {"volume": -0.75, "a": -0.075}, "volume_above_measured_percent": -3.5, "vCPU_hours": 0.53, "longest_run": "Our DFT code, HSE06+D3 relaxation (3 atoms, 7×7×7 k-mesh, 5 steps): 59 s on 16 vCPUs (AMD EPYC)"}, {"method": "HSEsol", "program": "our DFT code", "values": {"volume": 20.77, "a": 6.293}, "minus_measured": {"volume": -0.45, "a": -0.045}, "volume_above_measured_percent": -2.1, "vCPU_hours": 0.64, "longest_run": "Our DFT code, HSEsol relaxation (3 atoms, 7×7×7 k-mesh, 5 steps): 52 s on 16 vCPUs (AMD EPYC)"}, {"method": "PBE0", "program": "our DFT code", "values": {"volume": 21.24, "a": 6.341}, "minus_measured": {"volume": 0.02, "a": 0.003}, "volume_above_measured_percent": 0.1, "vCPU_hours": 0.49, "longest_run": "Our DFT code, PBE0 relaxation (3 atoms, 7×7×7 k-mesh, 4 steps): 40 s on 16 vCPUs (AMD EPYC)"}, {"method": "r²SCAN0", "program": "our DFT code", "values": {"volume": 20.92, "a": 6.308}, "minus_measured": {"volume": -0.3, "a": -0.03}, "volume_above_measured_percent": -1.4, "vCPU_hours": 0.78, "longest_run": "Our DFT code, r²SCAN0 single point (3 atoms, 7×7×7 k-mesh, spin-polarised): 76 s on 16 vCPUs (Intel Xeon)"}, {"method": "r²SCANh", "program": "our DFT code", "values": {"volume": 21.23, "a": 6.339}, "minus_measured": {"volume": 0.01, "a": 0.001}, "volume_above_measured_percent": 0.1, "vCPU_hours": 0.49, "longest_run": "Our DFT code, r²SCANh relaxation (3 atoms, 7×7×7 k-mesh, 6 steps): 44 s on 16 vCPUs (AMD EPYC)"}]}, "without_a_value": [{"methods": ["revTPSS in VASP"], "why": "Our set-up doesn't run it."}, {"methods": ["r²SCAN-L in VASP"], "why": "Our set-up doesn't run it."}]}